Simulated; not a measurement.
{"formula": "RbF", "space_group": "Fm-3m", "property": "cell", "units": {"volume": "Å³ per atom", "a": "Å"}, "notes": ["The measured volume is a single paper's, mostly at room temperature, and other papers' can differ from it by 1 or 2%.", "A calculated cell leaves out zero-point and thermal expansion, unless its method names them.", "The starting structure is a measured one from the Crystallography Open Database, with 2 atoms in the primitive cell.", "A method without structure_from relaxed the crystal itself. Its time sums all of its runs on this crystal, with any search of magnetic orders. A method with structure_from starts from that ground state, whose runs its time leaves out, and so does one with relaxed_again_from, which then relaxes the crystal by its own method. Runs on elements and free atoms, which many crystals share, are mostly left out too. Machines differ, so like runs' times can differ severalfold. K-points are counted before symmetry."], "measured": [{"quantity": "volume", "value": 22.43, "conditions": "at an unlisted temperature", "source": "Wyckoff, Crystal Structures, volume 1, 1963; COD 9008708"}, {"quantity": "a", "value": 5.64, "conditions": "at an unlisted temperature", "source": "Wyckoff, Crystal Structures, volume 1, 1963; COD 9008708"}], "calculated": {"learned potentials": [{"method": "MACE-MPA-0 (a learned potential that was trained on PBE), at its own relaxed structure and not DFT's", "program": "UPET 0.3.1; MACE 0.3.16; ASE 3.30", "calculation": "a look by learned potentials", "values": {"volume": 23.38}, "minus_measured": {"volume": 0.95}, "vCPU_hours": 0.17, "longest_run": "The learned potentials MACE-MPA-0, PET-MAD, PET-OMat and PET-OMATPES, relaxation in each (11 atoms): 37 s on 4 vCPUs (AMD EPYC)", "time_is_shared_with": ["PET-MAD", "PET-OMATPES", "PET-OMat"]}, {"method": "PET-MAD (a learned potential that was trained on r²SCAN), at its own relaxed structure and not DFT's", "program": "UPET 0.3.1; MACE 0.3.16; ASE 3.30", "calculation": "a look by learned potentials", "values": {"volume": 22.22}, "minus_measured": {"volume": -0.21}, "vCPU_hours": 0.17, "longest_run": "The learned potentials MACE-MPA-0, PET-MAD, PET-OMat and PET-OMATPES, relaxation in each (11 atoms): 37 s on 4 vCPUs (AMD EPYC)", "time_is_shared_with": ["PET-OMATPES", "PET-OMat", "MACE-MPA-0"]}, {"method": "PET-OMat (a learned potential that was trained on PBE), at its own relaxed structure and not DFT's", "program": "UPET 0.3.1; MACE 0.3.16; ASE 3.30", "calculation": "a look by learned potentials", "values": {"volume": 23.64}, "minus_measured": {"volume": 1.21}, "vCPU_hours": 0.17, "longest_run": "The learned potentials MACE-MPA-0, PET-MAD, PET-OMat and PET-OMATPES, relaxation in each (11 atoms): 37 s on 4 vCPUs (AMD EPYC)", "time_is_shared_with": ["PET-MAD", "PET-OMATPES", "MACE-MPA-0"]}, {"method": "PET-OMATPES (a learned potential that was trained on r²SCAN), at its own relaxed structure and not DFT's", "program": "UPET 0.3.1; MACE 0.3.16; ASE 3.30", "calculation": "a look by learned potentials", "values": {"volume": 22.39}, "minus_measured": {"volume": -0.04}, "vCPU_hours": 0.17, "longest_run": "The learned potentials MACE-MPA-0, PET-MAD, PET-OMat and PET-OMATPES, relaxation in each (11 atoms): 37 s on 4 vCPUs (AMD EPYC)", "time_is_shared_with": ["PET-MAD", "PET-OMat", "MACE-MPA-0"]}], "the local density approximation": [{"method": "LDA", "program": "our DFT code", "values": {"volume": 20.39, "a": 5.464}, "minus_measured": {"volume": -2.04, "a": -0.176}, "volume_above_measured_percent": -9.1, "vCPU_hours": 0.0067, "longest_run": "Our DFT code, LDA relaxation (2 atoms, 6×6×6 k-mesh, 5 steps): 2 s on 4 vCPUs (Intel Xeon)"}], "GGAs": [{"method": "AM05", "program": "VASP 6.6.1", "values": {"volume": 23.03, "a": 5.69}, "minus_measured": {"volume": 0.6, "a": 0.05}, "volume_above_measured_percent": 2.7}, {"method": "BLYP", "program": "our DFT code", "values": {"volume": 24.45, "a": 5.805}, "minus_measured": {"volume": 2.02, "a": 0.165}, "volume_above_measured_percent": 9.0, "vCPU_hours": 0.0067, "longest_run": "Our DFT code, BLYP relaxation (2 atoms, 6×6×6 k-mesh, 5 steps): 2 s on 4 vCPUs (Intel Xeon)"}, {"method": "PBE", "program": "VASP 6.6.1", "values": {"volume": 23.7, "a": 5.745}, "minus_measured": {"volume": 1.27, "a": 0.105}, "volume_above_measured_percent": 5.7}, {"method": "PBE", "program": "our DFT code", "values": {"volume": 23.69, "a": 5.744}, "minus_measured": {"volume": 1.26, "a": 0.104}, "volume_above_measured_percent": 5.6, "vCPU_hours": 0.0078, "longest_run": "Our DFT code, PBE relaxation (2 atoms, 6×6×6 k-mesh, 5 steps): 3 s on 4 vCPUs (Intel Xeon)"}, {"method": "PBEsol", "program": "our DFT code", "values": {"volume": 22.06, "a": 5.609}, "minus_measured": {"volume": -0.37, "a": -0.031}, "volume_above_measured_percent": -1.6, "vCPU_hours": 0.0056, "longest_run": "Our DFT code, PBEsol single point (2 atoms, 6×6×6 k-mesh, spin-polarised): 1 s on 4 vCPUs (Intel Xeon)"}, {"method": "PBEsol", "program": "VASP 6.6.1", "values": {"volume": 22.09, "a": 5.611}, "minus_measured": {"volume": -0.34, "a": -0.029}, "volume_above_measured_percent": -1.5}, {"method": "revPBE", "program": "our DFT code", "values": {"volume": 25.55, "a": 5.891}, "minus_measured": {"volume": 3.12, "a": 0.251}, "volume_above_measured_percent": 13.9, "vCPU_hours": 0.0067, "longest_run": "Our DFT code, revPBE relaxation (2 atoms, 6×6×6 k-mesh, 4 steps): 2 s on 4 vCPUs (Intel Xeon)"}, {"method": "RPBE", "program": "our DFT code", "values": {"volume": 25.97, "a": 5.923}, "minus_measured": {"volume": 3.54, "a": 0.283}, "volume_above_measured_percent": 15.8, "vCPU_hours": 0.0067, "longest_run": "Our DFT code, RPBE relaxation (2 atoms, 6×6×6 k-mesh, 5 steps): 2 s on 4 vCPUs (Intel Xeon)"}, {"method": "PBEsol, at 300 K with vibrations, on the crystal relaxed again in that", "program": "Our DFT code; the learned potential PET-OMAD; the learned potential PET-MAD; the learned potential PET-OMat", "relaxed_again_from": "r²SCAN", "calculation": "quasi-harmonic phonons", "notes": ["Learned potentials only chose its wavevectors and screened its stability."], "values": {"volume": 22.85}, "details": {"volume": "and 22.06 without them"}, "minus_measured": {"volume": 0.42}, "vCPU_hours": 0.14, "longest_run": "Our DFT code, PBEsol single point (8 atoms, 60 k-points): 6 s on 4 vCPUs (Intel Xeon)"}], "GGAs with dispersion forces": [{"method": "BEEF-vdW", "program": "VASP 6.6.1", "values": {"volume": 24.77, "a": 5.83}, "minus_measured": {"volume": 2.34, "a": 0.19}, "volume_above_measured_percent": 10.5}, {"method": "optB86b-vdW", "program": "VASP 6.6.1", "values": {"volume": 22.37, "a": 5.635}, "minus_measured": {"volume": -0.06, "a": -0.005}, "volume_above_measured_percent": -0.3}, {"method": "optB88-vdW", "program": "VASP 6.6.1", "values": {"volume": 22.36, "a": 5.635}, "minus_measured": {"volume": -0.07, "a": -0.005}, "volume_above_measured_percent": -0.3}, {"method": "PBE+D3", "program": "our DFT code", "values": {"volume": 22.8, "a": 5.671}, "minus_measured": {"volume": 0.37, "a": 0.031}, "volume_above_measured_percent": 1.7, "vCPU_hours": 0.0078, "longest_run": "Our DFT code, PBE+D3 relaxation (2 atoms, 6×6×6 k-mesh, 4 steps): 2 s on 4 vCPUs (Intel Xeon)"}, {"method": "rev-vdW-DF2", "program": "VASP 6.6.1", "values": {"volume": 22.5, "a": 5.646}, "minus_measured": {"volume": 0.07, "a": 0.006}, "volume_above_measured_percent": 0.3}, {"method": "revPBE+D3", "program": "our DFT code", "values": {"volume": 23.78, "a": 5.751}, "minus_measured": {"volume": 1.35, "a": 0.111}, "volume_above_measured_percent": 6.0, "vCPU_hours": 0.0078, "longest_run": "Our DFT code, revPBE+D3 relaxation (2 atoms, 6×6×6 k-mesh, 5 steps): 2 s on 4 vCPUs (Intel Xeon)"}, {"method": "rVV10", "program": "VASP 6.6.1", "values": {"volume": 22.33, "a": 5.632}, "minus_measured": {"volume": -0.1, "a": -0.008}, "volume_above_measured_percent": -0.4}, {"method": "vdW-DF-cx", "program": "VASP 6.6.1", "values": {"volume": 22.61, "a": 5.655}, "minus_measured": {"volume": 0.18, "a": 0.015}, "volume_above_measured_percent": 0.8}, {"method": "vdW-DF2", "program": "VASP 6.6.1", "values": {"volume": 23.54, "a": 5.732}, "minus_measured": {"volume": 1.11, "a": 0.092}, "volume_above_measured_percent": 5.0}, {"method": "vdW-DF3-opt2", "program": "VASP 6.6.1", "values": {"volume": 22.11, "a": 5.613}, "minus_measured": {"volume": -0.32, "a": -0.027}, "volume_above_measured_percent": -1.4}], "meta-GGAs": [{"method": "LAK", "program": "VASP 6.6.1", "values": {"volume": 21.92, "a": 5.597}, "minus_measured": {"volume": -0.51, "a": -0.043}, "volume_above_measured_percent": -2.3}, {"method": "MS2", "program": "VASP 6.6.1", "values": {"volume": 22.28, "a": 5.627}, "minus_measured": {"volume": -0.15, "a": -0.013}, "volume_above_measured_percent": -0.7}, {"method": "revTPSS", "program": "VASP 6.6.1", "values": {"volume": 23.21, "a": 5.705}, "minus_measured": {"volume": 0.78, "a": 0.065}, "volume_above_measured_percent": 3.5}, {"method": "r²SCAN", "program": "our DFT code", "values": {"volume": 22.38, "a": 5.636}, "minus_measured": {"volume": -0.05, "a": -0.004}, "volume_above_measured_percent": -0.2, "vCPU_hours": 0.0078, "longest_run": "Our DFT code, r²SCAN single point (2 atoms, 6×6×6 k-mesh, spin-polarised): 2 s on 4 vCPUs (Intel Xeon)"}, {"method": "r²SCAN", "program": "VASP 6.6.1", "values": {"volume": 22.43, "a": 5.64}, "minus_measured": {"volume": 0.0, "a": 0.0}, "volume_above_measured_percent": 0.0}, {"method": "r²SCAN", "program": "ABINIT 10.8.3", "values": {"volume": 22.67, "a": 5.66}, "minus_measured": {"volume": 0.24, "a": 0.02}, "volume_above_measured_percent": 1.1}, {"method": "r²SCAN+D3", "program": "our DFT code", "values": {"volume": 21.99, "a": 5.603}, "minus_measured": {"volume": -0.44, "a": -0.037}, "volume_above_measured_percent": -1.9, "vCPU_hours": 0.01, "longest_run": "Our DFT code, r²SCAN+D3 single point (2 atoms, 6×6×6 k-mesh, spin-polarised): 2 s on 4 vCPUs (Intel Xeon)"}, {"method": "r²SCAN+D4", "program": "our DFT code", "values": {"volume": 22.22, "a": 5.623}, "minus_measured": {"volume": -0.21, "a": -0.017}, "volume_above_measured_percent": -0.9, "vCPU_hours": 0.0078, "longest_run": "Our DFT code, r²SCAN+D4 single point (2 atoms, 6×6×6 k-mesh, spin-polarised): 2 s on 4 vCPUs (Intel Xeon)"}, {"method": "r²SCAN+rVV10", "program": "our DFT code", "values": {"volume": 21.81, "a": 5.588}, "minus_measured": {"volume": -0.62, "a": -0.052}, "volume_above_measured_percent": -2.7, "vCPU_hours": 0.014, "longest_run": "Our DFT code, r²SCAN+rVV10 relaxation (2 atoms, 6×6×6 k-mesh, 4 steps): 5 s on 4 vCPUs (Intel Xeon)"}, {"method": "r²SCAN, at 300 K with vibrations", "program": "Our DFT code; the learned potential PET-OMAD; the learned potential PET-MAD; the learned potential PET-OMat", "structure_from": "r²SCAN", "calculation": "quasi-harmonic phonons", "notes": ["Learned potentials only chose its wavevectors and screened its stability."], "values": {"volume": 23.07}, "details": {"volume": "and 22.38 without them"}, "minus_measured": {"volume": 0.64}, "vCPU_hours": 0.25, "longest_run": "Our DFT code, r²SCAN single point (8 atoms, 4×4×4 k-mesh): 14 s on 4 vCPUs (Intel Xeon)"}], "hybrid functionals": [{"method": "B3LYP", "program": "our DFT code", "values": {"volume": 23.59, "a": 5.736}, "minus_measured": {"volume": 1.16, "a": 0.096}, "volume_above_measured_percent": 5.2, "vCPU_hours": 0.054, "longest_run": "Our DFT code, B3LYP relaxation (2 atoms, 4×4×4 k-mesh, 4 steps): 5 s on 16 vCPUs (Intel Xeon)"}, {"method": "HSE06", "program": "our DFT code", "values": {"volume": 23.03, "a": 5.691}, "minus_measured": {"volume": 0.6, "a": 0.051}, "volume_above_measured_percent": 2.7, "vCPU_hours": 0.063, "longest_run": "Our DFT code, HSE06 single point with band energies (2 atoms, 5×5×5 k-mesh, bands at 1 k-point): 7 s on 16 vCPUs (Intel Xeon)"}, {"method": "HSE06", "program": "VASP 6.6.1", "values": {"volume": 23.05, "a": 5.692}, "minus_measured": {"volume": 0.62, "a": 0.052}, "volume_above_measured_percent": 2.8}, {"method": "HSE06+D3", "program": "our DFT code", "values": {"volume": 21.66, "a": 5.575}, "minus_measured": {"volume": -0.77, "a": -0.065}, "volume_above_measured_percent": -3.4, "vCPU_hours": 0.051, "longest_run": "Our DFT code, r²SCAN+rVV10 relaxation (2 atoms, 6×6×6 k-mesh, 4 steps): 5 s on 4 vCPUs (Intel Xeon)"}, {"method": "HSEsol", "program": "our DFT code", "values": {"volume": 21.81, "a": 5.588}, "minus_measured": {"volume": -0.62, "a": -0.052}, "volume_above_measured_percent": -2.8, "vCPU_hours": 0.041, "longest_run": "Our DFT code, HSEsol relaxation (2 atoms, 4×4×4 k-mesh, 4 steps): 4 s on 16 vCPUs (Intel Xeon)"}, {"method": "PBE0", "program": "our DFT code", "values": {"volume": 22.98, "a": 5.686}, "minus_measured": {"volume": 0.55, "a": 0.046}, "volume_above_measured_percent": 2.5, "vCPU_hours": 0.086, "longest_run": "Our DFT code, PBE0 relaxation (2 atoms, 4×4×4 k-mesh, 4 steps): 11 s on 16 vCPUs (Intel Xeon)"}, {"method": "r²SCAN0", "program": "our DFT code", "values": {"volume": 22.1, "a": 5.613}, "minus_measured": {"volume": -0.33, "a": -0.027}, "volume_above_measured_percent": -1.5, "vCPU_hours": 0.046, "longest_run": "Our DFT code, r²SCAN0 relaxation (2 atoms, 4×4×4 k-mesh, 4 steps): 6 s on 16 vCPUs (Intel Xeon)"}, {"method": "r²SCANh", "program": "our DFT code", "values": {"volume": 22.23, "a": 5.624}, "minus_measured": {"volume": -0.2, "a": -0.016}, "volume_above_measured_percent": -0.9, "vCPU_hours": 0.041, "longest_run": "Our DFT code, r²SCANh relaxation (2 atoms, 4×4×4 k-mesh, 3 steps): 4 s on 16 vCPUs (Intel Xeon)"}], "quantum Monte Carlo and coupled clusters": [{"method": "AFQMC", "program": "Our DFT code; VASP 6.6.1", "structure_from": "r²SCAN", "calculation": "AFQMC on the volume", "qualified_as": {"volume": "in a supercell of 8 atoms, carried to the infinite crystal by the RPA"}, "uncertainty_of_the_calculation": {"volume": 0.28}, "notes": ["Our DFT code calculated the energy by auxiliary-field quantum Monte Carlo (AFQMC) at 20.25, 22.38 and 24.73 Å³ per atom, in a supercell of 8 atoms at one k-point, with a basis made from PBEsol's orbitals. VASP carried it to the infinite crystal by the random-phase approximation (RPA) on Hartree–Fock orbitals."], "values": {"volume": 22.06}, "minus_measured": {"volume": -0.37}}]}, "without_a_value": [{"methods": ["SCAN in VASP"], "why": "Our set-up doesn't run it."}, {"methods": ["r²SCAN-L in VASP"], "why": "Our set-up doesn't run it."}, {"methods": ["OFR2 in VASP"], "why": "Our set-up doesn't run it."}]}